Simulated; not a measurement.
{"formula": "Rb", "space_group": "Im-3m", "property": "heat capacity and entropy", "units": {"heat capacity": "J/(K·mol of atoms)", "standard entropy": "J/(K·mol of atoms)"}, "notes": ["A measured heat capacity is at constant pressure, and so tends to lie above one at constant volume. It also includes any share of the spins and of the conduction electrons.", "A measured entropy includes any share of the spins and of the conduction electrons, and what expansion adds, which a value at a fixed volume leaves out.", "The starting structure is a measured one from the Crystallography Open Database, with 1 atom in the primitive cell.", "A method without structure_from relaxed the crystal itself. Its time sums all of its runs on this crystal, with any search of magnetic orders. A method with structure_from starts from that ground state, whose runs its time leaves out, and so does one with relaxed_again_from, which then relaxes the crystal by its own method. Runs on elements and free atoms, which many crystals share, are mostly left out too. Machines differ, so like runs' times can differ severalfold. K-points are counted before symmetry."], "measured": [{"quantity": "heat capacity", "value": 31.1, "conditions": "at 298.15 K, from a thermochemical table", "source": "quoted by the CRC Handbook of Chemistry and Physics, 2000"}, {"quantity": "standard entropy", "value": 76.8, "conditions": "at 298.15 K, from a thermochemical table", "source": "quoted by the CRC Handbook of Chemistry and Physics, 2000"}], "calculated": {"GGAs": [{"method": "PBEsol, quasi-harmonic to first order, at constant pressure, with the electrons' part, if any, at 300 K, on the crystal relaxed again in that", "program": "The DFT code; the learned potential PET-OMAD; the learned potential PET-MAD; the learned potential PET-OMat", "relaxed_again_from": "r²SCAN", "calculation": "quasi-harmonic phonons", "qualified_as": {"heat capacity": "relaxed again to a volume 9% smaller than its ground state's"}, "caution": "Some of these results are doubtful; see the notes after them.", "values": {"heat capacity": 27.6}, "minus_measured": {"heat capacity": -3.5}, "vCPU_hours": 0.34, "longest_run": "PBEsol single point (6 atoms, 72 k-points): 11 s on 4 vCPUs (AMD EPYC)", "notes_on_the_results": {"notes": ["The electrons are smeared by 0.25 eV, which can hide an instability that comes from states near the Fermi level. But in the learned potentials PET-OMAD, PET-MAD and PET-OMat, which relax the structure in place of DFT, the crystal has an imaginary mode of 22i cm⁻¹ at rest or under a slight strain in PET-OMAD, and has modes that are very soft or change very steeply with strain in PET-MAD and PET-OMat.", "In PBEsol the crystal relaxed again to a volume 9% smaller than its ground state's. So a difference from a value for the ground state's structure may be partly the structure's."]}}], "meta-GGAs": [{"method": "r²SCAN, quasi-harmonic to first order, at constant pressure, with the electrons' part, if any, at 300 K", "program": "The DFT code; the learned potential PET-OMAD; the learned potential PET-MAD; the learned potential PET-OMat", "structure_from": "r²SCAN", "calculation": "quasi-harmonic phonons", "values": {"heat capacity": 26.9}, "minus_measured": {"heat capacity": -4.2}, "vCPU_hours": 1.1, "longest_run": "r²SCAN single point (6 atoms, 48 k-points): 43 s on 4 vCPUs (AMD EPYC)", "notes_on_the_results": {"notes": ["The electrons are smeared by 0.25 eV, which can hide an instability that comes from states near the Fermi level. But in the learned potentials PET-OMAD, PET-MAD and PET-OMat, which relax the structure in place of DFT, the crystal has an imaginary mode of 22i cm⁻¹ at rest or under a slight strain in PET-OMAD, and has modes that are very soft or change very steeply with strain in PET-MAD and PET-OMat."]}}]}, "without_a_value": [{"methods": ["quasi-harmonic phonons in a learned potential (potential: PET-MAD), on r²SCAN", "quasi-harmonic phonons in a learned potential (potential: PET-OMat), on r²SCAN"], "why": "It ran, and gave no value of this that we count. Its report says: The expansion isn't settled, since some modes change so steeply with strain that the approximation fails by 300 K, as it does near a soft mode or in a very anharmonic crystal."}, {"methods": ["quasi-harmonic phonons in a learned potential (potential: PET-OMAD), on r²SCAN"], "why": "It ran, and gave no value of this that we count. Its report says: Thermal expansion, quasi-harmonic to first order, in the learned potential PET-OMAD, which learned PBEsol: not settled, since on a structure that the potential relaxed and DFT didn't, the crystal's phonons, averaged over its pulls and pushes, have an imaginary mode of 22i cm⁻¹ at q = (0.50, 0.50, 0.03). It may be unstable, or turn so under a slight strain, but a potential can also invent such a mode."}]}